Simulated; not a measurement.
{"formula": "CsCl", "space_group": "Pm-3m", "property": "cell", "units": {"volume": "Å³ per atom", "a": "Å"}, "notes": ["The measured volume is a single paper's, mostly at room temperature, and other papers' can differ from it by 1 or 2%.", "A calculated cell leaves out zero-point and thermal expansion, unless its method names them.", "The starting structure is a measured one from the Crystallography Open Database, with 2 atoms in the primitive cell.", "A method without structure_from relaxed the crystal itself. Its time sums all of its runs on this crystal, with any search of magnetic orders. A method with structure_from starts from that ground state, whose runs its time leaves out, and so does one with relaxed_again_from, which then relaxes the crystal by its own method. Runs on elements and free atoms, which many crystals share, are mostly left out too. Machines differ, so like runs' times can differ severalfold. K-points are counted before symmetry."], "measured": [{"quantity": "volume", "value": 35.04, "conditions": "at an unlisted temperature", "source": "Wyckoff, Crystal Structures, volume 1, 1963; COD 9008789"}, {"quantity": "a", "value": 4.123, "conditions": "at an unlisted temperature", "source": "Wyckoff, Crystal Structures, volume 1, 1963; COD 9008789"}], "calculated": {"the local density approximation": [{"method": "LDA", "program": "our DFT code", "values": {"volume": 31.29, "a": 3.97}, "minus_measured": {"volume": -3.75, "a": -0.153}, "volume_above_measured_percent": -10.7, "vCPU_hours": 0.02, "longest_run": "Our DFT code, LDA relaxation (2 atoms, 128 k-points, 5 steps): 7 s on 4 vCPUs (Intel Xeon)"}], "GGAs": [{"method": "AM05", "program": "VASP 6.6.1", "values": {"volume": 35.93, "a": 4.158}, "minus_measured": {"volume": 0.89, "a": 0.035}, "volume_above_measured_percent": 2.5}, {"method": "BLYP", "program": "our DFT code", "values": {"volume": 40.2, "a": 4.316}, "minus_measured": {"volume": 5.16, "a": 0.193}, "volume_above_measured_percent": 14.7, "vCPU_hours": 0.021, "longest_run": "Our DFT code, BLYP relaxation (2 atoms, 128 k-points, 6 steps): 8 s on 4 vCPUs (Intel Xeon)"}, {"method": "PBE", "program": "VASP 6.6.1", "values": {"volume": 37.2, "a": 4.206}, "minus_measured": {"volume": 2.16, "a": 0.083}, "volume_above_measured_percent": 6.1}, {"method": "PBE", "program": "our DFT code", "values": {"volume": 37.2, "a": 4.206}, "minus_measured": {"volume": 2.16, "a": 0.083}, "volume_above_measured_percent": 6.2, "vCPU_hours": 0.0067, "longest_run": "Our DFT code, PBE relaxation (2 atoms, 128 k-points, 5 steps): 2 s on 4 vCPUs (Intel Xeon)"}, {"method": "PBEsol", "program": "our DFT code", "values": {"volume": 33.67, "a": 4.068}, "minus_measured": {"volume": -1.37, "a": -0.055}, "volume_above_measured_percent": -3.9, "vCPU_hours": 0.019, "longest_run": "Our DFT code, PBEsol relaxation (2 atoms, 128 k-points, 6 steps): 7 s on 4 vCPUs (Intel Xeon)"}, {"method": "PBEsol", "program": "VASP 6.6.1", "values": {"volume": 33.69, "a": 4.069}, "minus_measured": {"volume": -1.35, "a": -0.054}, "volume_above_measured_percent": -3.9}, {"method": "revPBE", "program": "our DFT code", "values": {"volume": 41.05, "a": 4.346}, "minus_measured": {"volume": 6.01, "a": 0.223}, "volume_above_measured_percent": 17.1, "vCPU_hours": 0.024, "longest_run": "Our DFT code, revPBE relaxation (2 atoms, 128 k-points, 5 steps): 10 s on 4 vCPUs (Intel Xeon)"}, {"method": "RPBE", "program": "our DFT code", "values": {"volume": 42.15, "a": 4.385}, "minus_measured": {"volume": 7.11, "a": 0.262}, "volume_above_measured_percent": 20.3, "vCPU_hours": 0.019, "longest_run": "Our DFT code, RPBE relaxation (2 atoms, 500 k-points, 2 steps): 8 s on 4 vCPUs (Intel Xeon)"}, {"method": "PBEsol, at 300 K with vibrations, on the crystal relaxed again in that", "program": "Our DFT code; the learned potential PET-OMAD; the learned potential PET-MAD; the learned potential PET-OMat", "relaxed_again_from": "r²SCAN+rVV10", "calculation": "quasi-harmonic phonons", "notes": ["Learned potentials only chose its wavevectors and screened its stability."], "values": {"volume": 35.31}, "details": {"volume": "and 33.66 without them"}, "minus_measured": {"volume": 0.27}, "vCPU_hours": 0.27, "longest_run": "Our DFT code, PBEsol single point (12 atoms, 24 k-points): 23 s on 4 vCPUs (Intel Xeon)"}], "GGAs with dispersion forces": [{"method": "BEEF-vdW", "program": "VASP 6.6.1", "values": {"volume": 39.1, "a": 4.276}, "minus_measured": {"volume": 4.06, "a": 0.153}, "volume_above_measured_percent": 11.6}, {"method": "optB86b-vdW", "program": "VASP 6.6.1", "values": {"volume": 34.18, "a": 4.089}, "minus_measured": {"volume": -0.86, "a": -0.034}, "volume_above_measured_percent": -2.5}, {"method": "optB88-vdW", "program": "VASP 6.6.1", "values": {"volume": 34.55, "a": 4.104}, "minus_measured": {"volume": -0.49, "a": -0.019}, "volume_above_measured_percent": -1.4}, {"method": "PBE+D3", "program": "our DFT code", "values": {"volume": 35.26, "a": 4.132}, "minus_measured": {"volume": 0.22, "a": 0.009}, "volume_above_measured_percent": 0.6, "vCPU_hours": 0.0078}, {"method": "rev-vdW-DF2", "program": "VASP 6.6.1", "values": {"volume": 34.39, "a": 4.097}, "minus_measured": {"volume": -0.65, "a": -0.026}, "volume_above_measured_percent": -1.9}, {"method": "revPBE+D3", "program": "our DFT code", "values": {"volume": 36.97, "a": 4.197}, "minus_measured": {"volume": 1.93, "a": 0.074}, "volume_above_measured_percent": 5.5, "vCPU_hours": 0.02, "longest_run": "Our DFT code, revPBE+D3 relaxation (2 atoms, 500 k-points, 2 steps): 7 s on 4 vCPUs (Intel Xeon)"}, {"method": "rVV10", "program": "VASP 6.6.1", "values": {"volume": 34.4, "a": 4.097}, "minus_measured": {"volume": -0.64, "a": -0.026}, "volume_above_measured_percent": -1.8}, {"method": "vdW-DF-cx", "program": "VASP 6.6.1", "values": {"volume": 33.96, "a": 4.08}, "minus_measured": {"volume": -1.08, "a": -0.043}, "volume_above_measured_percent": -3.1}, {"method": "vdW-DF2", "program": "VASP 6.6.1", "values": {"volume": 37.42, "a": 4.214}, "minus_measured": {"volume": 2.38, "a": 0.091}, "volume_above_measured_percent": 6.8}, {"method": "vdW-DF3-opt2", "program": "VASP 6.6.1", "values": {"volume": 33.84, "a": 4.075}, "minus_measured": {"volume": -1.2, "a": -0.048}, "volume_above_measured_percent": -3.4}], "meta-GGAs": [{"method": "LAK", "program": "VASP 6.6.1", "values": {"volume": 35.31, "a": 4.133}, "minus_measured": {"volume": 0.27, "a": 0.01}, "volume_above_measured_percent": 0.7}, {"method": "MS2", "program": "VASP 6.6.1", "values": {"volume": 35.5, "a": 4.141}, "minus_measured": {"volume": 0.46, "a": 0.018}, "volume_above_measured_percent": 1.3}, {"method": "revTPSS", "program": "VASP 6.6.1", "values": {"volume": 35.72, "a": 4.149}, "minus_measured": {"volume": 0.68, "a": 0.026}, "volume_above_measured_percent": 1.9}, {"method": "r²SCAN", "program": "our DFT code", "values": {"volume": 35.49, "a": 4.14}, "minus_measured": {"volume": 0.45, "a": 0.017}, "volume_above_measured_percent": 1.3, "vCPU_hours": 0.017, "longest_run": "Our DFT code, r²SCAN single point with band energies (2 atoms, 128 k-points, bands at 48 k-points): 4 s on 4 vCPUs (Intel Xeon)"}, {"method": "r²SCAN", "program": "VASP 6.6.1", "values": {"volume": 35.47, "a": 4.14}, "minus_measured": {"volume": 0.43, "a": 0.017}, "volume_above_measured_percent": 1.2}, {"method": "r²SCAN", "program": "ABINIT 10.8.3", "values": {"volume": 35.71, "a": 4.149}, "minus_measured": {"volume": 0.67, "a": 0.026}, "volume_above_measured_percent": 1.9}, {"method": "r²SCAN+D3", "program": "our DFT code", "values": {"volume": 34.63, "a": 4.107}, "minus_measured": {"volume": -0.41, "a": -0.016}, "volume_above_measured_percent": -1.2, "vCPU_hours": 0.031, "longest_run": "Our DFT code, r²SCAN+D3 relaxation (2 atoms, 128 k-points, 5 steps): 14 s on 4 vCPUs (Intel Xeon)"}, {"method": "r²SCAN+D4", "program": "our DFT code", "values": {"volume": 35.03, "a": 4.123}, "minus_measured": {"volume": -0.01, "a": 0.0}, "volume_above_measured_percent": 0.0, "vCPU_hours": 0.028, "longest_run": "Our DFT code, r²SCAN+D4 relaxation (2 atoms, 128 k-points, 4 steps): 13 s on 4 vCPUs (Intel Xeon)"}, {"method": "r²SCAN+rVV10", "program": "our DFT code", "values": {"volume": 34.08, "a": 4.085}, "minus_measured": {"volume": -0.96, "a": -0.038}, "volume_above_measured_percent": -2.8, "vCPU_hours": 0.021, "longest_run": "Our DFT code, r²SCAN+rVV10 relaxation (2 atoms, 128 k-points, 5 steps): 7 s on 4 vCPUs (Intel Xeon)"}, {"method": "r²SCAN-L", "program": "VASP 6.6.1", "values": {"volume": 34.91, "a": 4.118}, "minus_measured": {"volume": -0.13, "a": -0.005}, "volume_above_measured_percent": -0.4}, {"method": "SCAN", "program": "VASP 6.6.1", "values": {"volume": 34.92, "a": 4.118}, "minus_measured": {"volume": -0.12, "a": -0.005}, "volume_above_measured_percent": -0.3}, {"method": "r²SCAN+rVV10, at 300 K with vibrations", "program": "Our DFT code; the learned potential PET-OMAD; the learned potential PET-MAD; the learned potential PET-OMat", "structure_from": "r²SCAN+rVV10", "calculation": "quasi-harmonic phonons", "notes": ["Learned potentials only chose its wavevectors and screened its stability."], "values": {"volume": 35.32}, "details": {"volume": "and 34.08 without them"}, "minus_measured": {"volume": 0.28}, "vCPU_hours": 4.5, "longest_run": "Our DFT code, r²SCAN+rVV10 single point (12 atoms, 36 k-points): 6.2 min on 4 vCPUs (Intel Xeon)"}], "hybrid functionals": [{"method": "B3LYP", "program": "our DFT code", "values": {"volume": 38.63, "a": 4.259}, "minus_measured": {"volume": 3.59, "a": 0.136}, "volume_above_measured_percent": 10.2, "vCPU_hours": 0.082, "longest_run": "Our DFT code, B3LYP relaxation (2 atoms, 54 k-points, 5 steps): 10 s on 16 vCPUs (Intel Xeon)"}, {"method": "HSE06", "program": "our DFT code", "values": {"volume": 36.38, "a": 4.175}, "minus_measured": {"volume": 1.34, "a": 0.052}, "volume_above_measured_percent": 3.8, "vCPU_hours": 0.15, "longest_run": "Our DFT code, HSE06 relaxation (2 atoms, 54 k-points, 4 steps): 24 s on 16 vCPUs (Intel Xeon)"}, {"method": "HSE06", "program": "VASP 6.6.1", "values": {"volume": 36.44, "a": 4.177}, "minus_measured": {"volume": 1.4, "a": 0.054}, "volume_above_measured_percent": 4.0}, {"method": "HSE06+D3", "program": "our DFT code", "values": {"volume": 33.69, "a": 4.069}, "minus_measured": {"volume": -1.35, "a": -0.054}, "volume_above_measured_percent": -3.9, "vCPU_hours": 0.088, "longest_run": "Our DFT code, r²SCAN+rVV10 relaxation (2 atoms, 128 k-points, 5 steps): 7 s on 4 vCPUs (Intel Xeon)"}, {"method": "HSEsol", "program": "our DFT code", "values": {"volume": 33.79, "a": 4.073}, "minus_measured": {"volume": -1.25, "a": -0.05}, "volume_above_measured_percent": -3.6, "vCPU_hours": 0.12, "longest_run": "Our DFT code, HSEsol single point with band energies (2 atoms, 5×5×5 k-mesh, bands at 3 k-points): 14 s on 16 vCPUs (Intel Xeon)"}, {"method": "PBE0", "program": "our DFT code", "values": {"volume": 36.22, "a": 4.169}, "minus_measured": {"volume": 1.18, "a": 0.046}, "volume_above_measured_percent": 3.4, "vCPU_hours": 0.19, "longest_run": "Our DFT code, PBE0 relaxation (2 atoms, 54 k-points, 4 steps): 32 s on 16 vCPUs (Intel Xeon)"}, {"method": "r²SCAN0", "program": "our DFT code", "values": {"volume": 35.16, "a": 4.127}, "minus_measured": {"volume": 0.12, "a": 0.004}, "volume_above_measured_percent": 0.3, "vCPU_hours": 0.3, "longest_run": "Our DFT code, r²SCAN0 single point with band energies (2 atoms, 5×5×5 k-mesh, bands at 3 k-points): 36 s on 16 vCPUs (Intel Xeon)"}, {"method": "r²SCANh", "program": "our DFT code", "values": {"volume": 35.37, "a": 4.136}, "minus_measured": {"volume": 0.33, "a": 0.013}, "volume_above_measured_percent": 0.9, "vCPU_hours": 0.19, "longest_run": "Our DFT code, r²SCANh relaxation (2 atoms, 54 k-points, 4 steps): 31 s on 16 vCPUs (Intel Xeon)"}], "quantum Monte Carlo and coupled clusters": [{"method": "AFQMC", "program": "Our DFT code; VASP 6.6.1", "structure_from": "r²SCAN+rVV10", "calculation": "AFQMC on the volume", "qualified_as": {"volume": "in a supercell of 4 atoms, carried to the infinite crystal by the RPA"}, "uncertainty_of_the_calculation": {"volume": 0.53}, "notes": ["Our DFT code calculated the energy by auxiliary-field quantum Monte Carlo (AFQMC) at 30.84, 34.08 and 37.66 Å³ per atom, in a supercell of 4 atoms at one k-point, with a basis made from PBEsol's orbitals. VASP carried it to the infinite crystal by the random-phase approximation (RPA) on Hartree–Fock orbitals."], "values": {"volume": 33.77}, "minus_measured": {"volume": -1.27}}]}, "without_a_value": [{"methods": ["OFR2 in VASP"], "why": "Our set-up doesn't run it."}]}